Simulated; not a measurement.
{"formula": "YNi2B2C", "space_group": "I4/mmm", "property": "Sommerfeld coefficient", "units": {"Sommerfeld coefficient": "mJ/(mol K²)"}, "notes": ["A measured coefficient includes the enhancement of the electrons' mass by phonons and by spin fluctuations.", "A value from a ground state's bands leaves out spin–orbit coupling.", "The starting structure is a calculated one from the Materials Project, with 6 atoms in the primitive cell.", "Each ground state has the lowest of a few collinear magnetic orders, which needn't be the real crystal's.", "A method without structure_from relaxed the crystal itself. Its time sums all of its runs on this crystal, with any search of magnetic orders. A method with structure_from starts from that ground state, whose runs its time leaves out, and so does one with relaxed_again_from, which then relaxes the crystal by its own method. Runs on elements and free atoms, which many crystals share, are mostly left out too. Machines differ, so like runs' times can differ severalfold. K-points are counted before symmetry."], "measured": [{"quantity": "Sommerfeld coefficient", "value": 19.7, "conditions": "at low temperatures, by heat capacity in 9 T, on a polycrystal", "source": "Manalo et al., arXiv:cond-mat/9911305, 1999"}], "calculated": {"the local density approximation": [{"method": "LDA's bands alone, averaged over about 0.1 eV", "program": "our DFT code", "values": {"Sommerfeld coefficient": 7.13}, "minus_measured": {"Sommerfeld coefficient": -12.57}, "magnetic_order": "none", "vCPU_hours": 0.058, "longest_run": "Our DFT code, LDA relaxation (6 atoms, 800 k-points, 7 steps): 26 s on 4 vCPUs (Intel Xeon)"}], "GGAs": [{"method": "BLYP's bands alone, averaged over about 0.1 eV", "program": "our DFT code", "values": {"Sommerfeld coefficient": 8.58}, "minus_measured": {"Sommerfeld coefficient": -11.12}, "magnetic_order": "none", "vCPU_hours": 0.11, "longest_run": "Our DFT code, BLYP relaxation (6 atoms, 576 k-points, 7 steps): 12 s on 4 vCPUs (AMD EPYC)"}, {"method": "PBE's bands alone, averaged over about 0.1 eV", "program": "our DFT code", "values": {"Sommerfeld coefficient": 8.11}, "minus_measured": {"Sommerfeld coefficient": -11.59}, "magnetic_order": "none", "vCPU_hours": 0.097, "longest_run": "Our DFT code, PBE single point (12 atoms, 256 k-points, spin-polarised, light settings): 17 s on 4 vCPUs (Intel Xeon)"}, {"method": "PBEsol's bands alone, averaged over about 0.1 eV", "program": "our DFT code", "values": {"Sommerfeld coefficient": 7.57}, "minus_measured": {"Sommerfeld coefficient": -12.13}, "magnetic_order": "none", "vCPU_hours": 0.12, "longest_run": "Our DFT code, PBEsol relaxation (6 atoms, 576 k-points, 7 steps): 22 s on 4 vCPUs (Intel Xeon)"}, {"method": "revPBE's bands alone, averaged over about 0.1 eV", "program": "our DFT code", "values": {"Sommerfeld coefficient": 8.35}, "minus_measured": {"Sommerfeld coefficient": -11.35}, "magnetic_order": "none", "vCPU_hours": 0.1, "longest_run": "Our DFT code, revPBE relaxation (6 atoms, 576 k-points, 7 steps): 11 s on 4 vCPUs (AMD EPYC)"}, {"method": "RPBE's bands alone, averaged over about 0.1 eV", "program": "our DFT code", "values": {"Sommerfeld coefficient": 8.43}, "minus_measured": {"Sommerfeld coefficient": -11.27}, "magnetic_order": "none", "vCPU_hours": 0.098, "longest_run": "Our DFT code, RPBE relaxation (6 atoms, 576 k-points, 7 steps): 11 s on 4 vCPUs (AMD EPYC)"}], "GGAs with dispersion forces": [{"method": "BEEF-vdW's bands alone, averaged over about 0.1 eV", "program": "VASP 6.6.1", "values": {"Sommerfeld coefficient": 8.32}, "minus_measured": {"Sommerfeld coefficient": -11.38}, "magnetic_order": "none"}, {"method": "optB86b-vdW's bands alone, averaged over about 0.1 eV", "program": "VASP 6.6.1", "values": {"Sommerfeld coefficient": 7.97}, "minus_measured": {"Sommerfeld coefficient": -11.73}, "magnetic_order": "none"}, {"method": "PBE+D3's bands alone, averaged over about 0.1 eV", "program": "our DFT code", "values": {"Sommerfeld coefficient": 7.72}, "minus_measured": {"Sommerfeld coefficient": -11.98}, "magnetic_order": "none", "vCPU_hours": 0.11, "longest_run": "Our DFT code, PBE+D3 relaxation (6 atoms, 576 k-points, 7 steps): 22 s on 4 vCPUs (Intel Xeon)"}, {"method": "rev-vdW-DF2's bands alone, averaged over about 0.1 eV", "program": "VASP 6.6.1", "values": {"Sommerfeld coefficient": 7.97}, "minus_measured": {"Sommerfeld coefficient": -11.73}, "magnetic_order": "none"}, {"method": "revPBE+D3's bands alone, averaged over about 0.1 eV", "program": "our DFT code", "values": {"Sommerfeld coefficient": 7.66}, "minus_measured": {"Sommerfeld coefficient": -12.04}, "magnetic_order": "none", "vCPU_hours": 0.097, "longest_run": "Our DFT code, revPBE+D3 single point (6 atoms, 512 k-points, spin-polarised, light settings): 10 s on 4 vCPUs (Intel Xeon)"}, {"method": "rVV10's bands alone, averaged over about 0.1 eV", "program": "VASP 6.6.1", "values": {"Sommerfeld coefficient": 8.59}, "minus_measured": {"Sommerfeld coefficient": -11.11}, "magnetic_order": "none"}, {"method": "vdW-DF-cx's bands alone, averaged over about 0.1 eV", "program": "VASP 6.6.1", "values": {"Sommerfeld coefficient": 7.9}, "minus_measured": {"Sommerfeld coefficient": -11.8}, "magnetic_order": "none"}, {"method": "vdW-DF2's bands alone, averaged over about 0.1 eV", "program": "VASP 6.6.1", "values": {"Sommerfeld coefficient": 9.26}, "minus_measured": {"Sommerfeld coefficient": -10.44}, "magnetic_order": "none"}, {"method": "vdW-DF3-opt2's bands alone, averaged over about 0.1 eV", "program": "VASP 6.6.1", "values": {"Sommerfeld coefficient": 7.93}, "minus_measured": {"Sommerfeld coefficient": -11.77}, "magnetic_order": "none"}], "meta-GGAs": [{"method": "LAK's bands alone, averaged over about 0.1 eV", "program": "VASP 6.6.1", "qualified_as": {"Sommerfeld coefficient": "in its own ferromagnetic order"}, "values": {"Sommerfeld coefficient": 8.13}, "minus_measured": {"Sommerfeld coefficient": -11.57}, "magnetic_order": "ferromagnetic, undecided"}, {"method": "MS2's bands alone, averaged over about 0.1 eV", "program": "VASP 6.6.1", "values": {"Sommerfeld coefficient": 7.92}, "minus_measured": {"Sommerfeld coefficient": -11.78}, "magnetic_order": "none"}, {"method": "revTPSS's bands alone, averaged over about 0.1 eV", "program": "VASP 6.6.1", "values": {"Sommerfeld coefficient": 7.97}, "minus_measured": {"Sommerfeld coefficient": -11.73}, "magnetic_order": "none"}, {"method": "r²SCAN's bands alone, averaged over about 0.1 eV", "program": "our DFT code", "values": {"Sommerfeld coefficient": 7.72}, "minus_measured": {"Sommerfeld coefficient": -11.98}, "magnetic_order": "none", "vCPU_hours": 0.3, "longest_run": "Our DFT code, r²SCAN single point (6 atoms, 512 k-points, spin-polarised, light settings): 57 s on 4 vCPUs (AMD EPYC)"}, {"method": "r²SCAN's bands alone, averaged over about 0.1 eV", "program": "VASP 6.6.1", "values": {"Sommerfeld coefficient": 8.04}, "minus_measured": {"Sommerfeld coefficient": -11.66}, "magnetic_order": "none"}, {"method": "r²SCAN+D3's bands alone, averaged over about 0.1 eV", "program": "our DFT code", "values": {"Sommerfeld coefficient": 7.58}, "minus_measured": {"Sommerfeld coefficient": -12.12}, "magnetic_order": "none", "vCPU_hours": 0.28, "longest_run": "Our DFT code, r²SCAN+D3 single point (6 atoms, 512 k-points, spin-polarised, light settings): 40 s on 4 vCPUs (Intel Xeon)"}, {"method": "r²SCAN+D4's bands alone, averaged over about 0.1 eV", "program": "our DFT code", "values": {"Sommerfeld coefficient": 7.63}, "minus_measured": {"Sommerfeld coefficient": -12.07}, "magnetic_order": "none", "vCPU_hours": 0.23, "longest_run": "Our DFT code, r²SCAN+D4 single point (6 atoms, 512 k-points, spin-polarised, light settings): 35 s on 4 vCPUs (Intel Xeon)"}, {"method": "r²SCAN+rVV10's bands alone, averaged over about 0.1 eV", "program": "our DFT code", "values": {"Sommerfeld coefficient": 7.66}, "minus_measured": {"Sommerfeld coefficient": -12.04}, "magnetic_order": "none", "vCPU_hours": 0.36, "longest_run": "Our DFT code, r²SCAN+rVV10 single point (6 atoms, 147 k-points, spin-polarised): 27 s on 4 vCPUs (Intel Xeon)"}]}, "without_a_value": [{"methods": ["AM05 in VASP"], "why": "Our set-up doesn't run it."}, {"methods": ["optB88-vdW in VASP"], "why": "Our set-up doesn't run it."}, {"methods": ["PBE+U in our DFT code"], "why": "Our set-up doesn't run it: PBE+U's Hubbard U and elements' energies were fitted to oxides, and don't hold in an alloy."}, {"methods": ["SCAN in VASP"], "why": "Our set-up doesn't run it."}, {"methods": ["OFR2 in VASP"], "why": "Our set-up doesn't run it."}]}